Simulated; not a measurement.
{"formula": "Cs2CuCl4", "space_group": "Pnma", "property": "cell", "units": {"volume": "Å³ per atom", "a": "Å", "b": "Å", "c": "Å"}, "notes": ["The measured volume is a single paper's, mostly at room temperature, and other papers' can differ from it by 1 or 2%.", "A calculated cell leaves out zero-point and thermal expansion, unless its method names them.", "The starting structure is a measured one from the Crystallography Open Database, with 28 atoms in the primitive cell.", "The ground states with a U are in r²SCAN+U+rVV10 (U = 3 eV on Cu).", "Each ground state has the lowest of a few collinear magnetic orders, which needn't be the real crystal's.", "A method without structure_from relaxed the crystal itself. Its time sums all of its runs on this crystal, with any search of magnetic orders. A method with structure_from starts from that ground state, whose runs its time leaves out, and so does one with relaxed_again_from, which then relaxes the crystal by its own method. Runs on elements and free atoms, which many crystals share, are mostly left out too. Machines differ, so like runs' times can differ severalfold. K-points are counted before symmetry."], "measured": [{"quantity": "volume", "value": 32.88, "conditions": "at an unlisted temperature", "source": "McGinnety, Journal of the American Chemical Society 94, 8406, 1972; COD 4124510"}, {"quantity": "a", "value": 9.76, "conditions": "at an unlisted temperature", "source": "McGinnety, Journal of the American Chemical Society 94, 8406, 1972; COD 4124510"}, {"quantity": "b", "value": 7.609, "conditions": "at an unlisted temperature", "source": "McGinnety, Journal of the American Chemical Society 94, 8406, 1972; COD 4124510"}, {"quantity": "c", "value": 12.397, "conditions": "at an unlisted temperature", "source": "McGinnety, Journal of the American Chemical Society 94, 8406, 1972; COD 4124510"}], "calculated": {"the local density approximation": [{"method": "LDA", "program": "our DFT code", "values": {"volume": 28.92, "a": 9.414, "b": 7.258, "c": 11.852}, "minus_measured": {"volume": -3.96, "a": -0.346, "b": -0.351, "c": -0.545}, "volume_above_measured_percent": -12.0, "magnetic_order": "antiferromagnetic", "vCPU_hours": 3.2, "longest_run": "Our DFT code, LDA single point with band energies (56 atoms, 72 k-points, bands at 47 k-points, spin-polarised): 2.8 min on 16 vCPUs (AMD EPYC)"}], "GGAs": [{"method": "AM05", "program": "VASP 6.6.1", "values": {"volume": 34.27, "a": 9.986, "b": 7.735, "c": 12.423}, "minus_measured": {"volume": 1.39, "a": 0.226, "b": 0.126, "c": 0.026}, "volume_above_measured_percent": 4.2, "magnetic_order": "antiferromagnetic, undecided"}, {"method": "BLYP", "program": "our DFT code", "values": {"volume": 38.15, "a": 10.331, "b": 8.036, "c": 12.867}, "minus_measured": {"volume": 5.27, "a": 0.571, "b": 0.427, "c": 0.47}, "volume_above_measured_percent": 16.0, "magnetic_order": "antiferromagnetic", "vCPU_hours": 3.8, "longest_run": "Our DFT code, BLYP single point with band energies (56 atoms, 24 k-points, bands at 59 k-points, spin-polarised): 2.7 min on 16 vCPUs (AMD EPYC)"}, {"method": "PBE", "program": "our DFT code", "values": {"volume": 35.19, "a": 10.077, "b": 7.806, "c": 12.525}, "minus_measured": {"volume": 2.31, "a": 0.317, "b": 0.197, "c": 0.128}, "volume_above_measured_percent": 7.0, "magnetic_order": "antiferromagnetic", "vCPU_hours": 3.8, "longest_run": "Our DFT code, PBE single point with band energies (56 atoms, 24 k-points, bands at 32 k-points, spin-polarised): 3.9 min on 16 vCPUs (Intel Xeon)"}, {"method": "PBEsol", "program": "our DFT code", "values": {"volume": 31.74, "a": 9.739, "b": 7.528, "c": 12.121}, "minus_measured": {"volume": -1.14, "a": -0.021, "b": -0.081, "c": -0.276}, "volume_above_measured_percent": -3.5, "magnetic_order": "antiferromagnetic", "vCPU_hours": 3.8, "longest_run": "Our DFT code, PBEsol single point with band energies (56 atoms, 24 k-points, bands at 60 k-points, spin-polarised): 5.2 min on 16 vCPUs (Intel Xeon)"}, {"method": "revPBE", "program": "our DFT code", "values": {"volume": 39.29, "a": 10.442, "b": 8.097, "c": 13.01}, "minus_measured": {"volume": 6.41, "a": 0.682, "b": 0.488, "c": 0.613}, "volume_above_measured_percent": 19.5, "magnetic_order": "antiferromagnetic", "vCPU_hours": 5.8, "longest_run": "Our DFT code, revPBE single point with band energies (56 atoms, 24 k-points, bands at 63 k-points, spin-polarised): 9.6 min on 16 vCPUs (Intel Xeon)"}, {"method": "RPBE", "program": "our DFT code", "values": {"volume": 39.98, "a": 10.486, "b": 8.149, "c": 13.098}, "minus_measured": {"volume": 7.1, "a": 0.726, "b": 0.54, "c": 0.701}, "volume_above_measured_percent": 21.6, "magnetic_order": "ferromagnetic, undecided", "vCPU_hours": 2.7, "longest_run": "Our DFT code, RPBE single point (28 atoms, 24 k-points, spin-polarised, light settings): 57 s on 4 vCPUs (AMD EPYC)"}], "GGAs with dispersion forces": [{"method": "BEEF-vdW", "program": "VASP 6.6.1", "values": {"volume": 36.2, "a": 10.108, "b": 7.875, "c": 12.733}, "minus_measured": {"volume": 3.32, "a": 0.348, "b": 0.266, "c": 0.336}, "volume_above_measured_percent": 10.1, "magnetic_order": "antiferromagnetic, undecided"}, {"method": "optB86b-vdW", "program": "VASP 6.6.1", "values": {"volume": 31.74, "a": 9.707, "b": 7.495, "c": 12.215}, "minus_measured": {"volume": -1.14, "a": -0.053, "b": -0.114, "c": -0.182}, "volume_above_measured_percent": -3.5, "magnetic_order": "antiferromagnetic, undecided"}, {"method": "optB88-vdW", "program": "VASP 6.6.1", "values": {"volume": 31.96, "a": 9.721, "b": 7.52, "c": 12.242}, "minus_measured": {"volume": -0.92, "a": -0.039, "b": -0.089, "c": -0.155}, "volume_above_measured_percent": -2.8, "magnetic_order": "antiferromagnetic, undecided"}, {"method": "PBE+D3", "program": "our DFT code", "values": {"volume": 32.72, "a": 9.814, "b": 7.602, "c": 12.28}, "minus_measured": {"volume": -0.16, "a": 0.054, "b": -0.007, "c": -0.117}, "volume_above_measured_percent": -0.5, "magnetic_order": "antiferromagnetic", "vCPU_hours": 4.0, "longest_run": "Our DFT code, PBE+D3 single point with band energies (56 atoms, 24 k-points, bands at 59 k-points, spin-polarised): 6.5 min on 16 vCPUs (Intel Xeon)"}, {"method": "rev-vdW-DF2", "program": "VASP 6.6.1", "values": {"volume": 32.0, "a": 9.727, "b": 7.529, "c": 12.236}, "minus_measured": {"volume": -0.88, "a": -0.033, "b": -0.08, "c": -0.161}, "volume_above_measured_percent": -2.7, "magnetic_order": "antiferromagnetic"}, {"method": "revPBE+D3", "program": "our DFT code", "values": {"volume": 34.02, "a": 9.944, "b": 7.693, "c": 12.45}, "minus_measured": {"volume": 1.14, "a": 0.184, "b": 0.084, "c": 0.053}, "volume_above_measured_percent": 3.5, "magnetic_order": "antiferromagnetic", "vCPU_hours": 2.6, "longest_run": "Our DFT code, revPBE+D3 single point with band energies (56 atoms, 24 k-points, bands at 59 k-points, spin-polarised): 2.5 min on 16 vCPUs (AMD EPYC)"}, {"method": "rVV10", "program": "VASP 6.6.1", "values": {"volume": 31.76, "a": 9.697, "b": 7.499, "c": 12.229}, "minus_measured": {"volume": -1.12, "a": -0.063, "b": -0.11, "c": -0.168}, "volume_above_measured_percent": -3.4, "magnetic_order": "antiferromagnetic, undecided"}, {"method": "vdW-DF-cx", "program": "VASP 6.6.1", "values": {"volume": 31.89, "a": 9.722, "b": 7.517, "c": 12.219}, "minus_measured": {"volume": -0.99, "a": -0.038, "b": -0.092, "c": -0.178}, "volume_above_measured_percent": -3.0, "magnetic_order": "antiferromagnetic"}, {"method": "vdW-DF2", "program": "VASP 6.6.1", "values": {"volume": 34.69, "a": 9.973, "b": 7.732, "c": 12.596}, "minus_measured": {"volume": 1.81, "a": 0.213, "b": 0.123, "c": 0.199}, "volume_above_measured_percent": 5.5, "magnetic_order": "antiferromagnetic, undecided"}, {"method": "vdW-DF3-opt2", "program": "VASP 6.6.1", "values": {"volume": 31.38, "a": 9.665, "b": 7.472, "c": 12.165}, "minus_measured": {"volume": -1.5, "a": -0.095, "b": -0.137, "c": -0.232}, "volume_above_measured_percent": -4.6, "magnetic_order": "antiferromagnetic, undecided"}], "meta-GGAs": [{"method": "LAK", "program": "VASP 6.6.1", "values": {"volume": 32.58, "a": 9.766, "b": 7.543, "c": 12.383}, "minus_measured": {"volume": -0.3, "a": 0.006, "b": -0.066, "c": -0.014}, "volume_above_measured_percent": -0.9, "magnetic_order": "antiferromagnetic, undecided"}, {"method": "MS2", "program": "VASP 6.6.1", "values": {"volume": 33.52, "a": 9.861, "b": 7.673, "c": 12.406}, "minus_measured": {"volume": 0.64, "a": 0.101, "b": 0.064, "c": 0.009}, "volume_above_measured_percent": 2.0, "magnetic_order": "antiferromagnetic, undecided"}, {"method": "revTPSS", "program": "VASP 6.6.1", "values": {"volume": 34.33, "a": 9.979, "b": 7.739, "c": 12.446}, "minus_measured": {"volume": 1.45, "a": 0.219, "b": 0.13, "c": 0.049}, "volume_above_measured_percent": 4.4, "magnetic_order": "antiferromagnetic, undecided"}, {"method": "r²SCAN", "program": "our DFT code", "values": {"volume": 33.12, "a": 9.832, "b": 7.632, "c": 12.358}, "minus_measured": {"volume": 0.24, "a": 0.072, "b": 0.023, "c": -0.039}, "volume_above_measured_percent": 0.7, "magnetic_order": "ferromagnetic, undecided", "vCPU_hours": 2.6, "longest_run": "Our DFT code, r²SCAN single point with band energies (28 atoms, 48 k-points, bands at 57 k-points, spin-polarised): 72 s on 16 vCPUs (AMD EPYC)"}, {"method": "r²SCAN", "program": "VASP 6.6.1", "values": {"volume": 33.02, "a": 9.82, "b": 7.623, "c": 12.352}, "minus_measured": {"volume": 0.14, "a": 0.06, "b": 0.014, "c": -0.045}, "volume_above_measured_percent": 0.4, "magnetic_order": "antiferromagnetic, undecided"}, {"method": "r²SCAN+D3", "program": "our DFT code", "values": {"volume": 32.07, "a": 9.725, "b": 7.536, "c": 12.252}, "minus_measured": {"volume": -0.81, "a": -0.035, "b": -0.073, "c": -0.145}, "volume_above_measured_percent": -2.5, "magnetic_order": "ferromagnetic, undecided", "vCPU_hours": 2.6, "longest_run": "Our DFT code, r²SCAN+D3 single point with band energies (28 atoms, 48 k-points, bands at 57 k-points, spin-polarised): 72 s on 16 vCPUs (AMD EPYC)"}, {"method": "r²SCAN+D4", "program": "our DFT code", "values": {"volume": 32.45, "a": 9.764, "b": 7.571, "c": 12.291}, "minus_measured": {"volume": -0.43, "a": 0.004, "b": -0.038, "c": -0.106}, "volume_above_measured_percent": -1.3, "magnetic_order": "ferromagnetic, undecided", "vCPU_hours": 3.4, "longest_run": "Our DFT code, r²SCAN+D4 single point with band energies (28 atoms, 48 k-points, bands at 57 k-points, spin-polarised): 2.7 min on 16 vCPUs (Intel Xeon)"}, {"method": "r²SCAN+rVV10", "program": "our DFT code", "values": {"volume": 31.57, "a": 9.673, "b": 7.49, "c": 12.2}, "minus_measured": {"volume": -1.31, "a": -0.087, "b": -0.119, "c": -0.197}, "volume_above_measured_percent": -4.0, "magnetic_order": "ferrimagnetic, undecided", "vCPU_hours": 3.2, "longest_run": "Our DFT code, r²SCAN+rVV10 single point with band energies (28 atoms, 48 k-points, bands at 73 k-points, spin-polarised): 1.8 min on 16 vCPUs (AMD EPYC)"}, {"method": "SCAN", "program": "VASP 6.6.1", "values": {"volume": 32.56, "a": 9.773, "b": 7.571, "c": 12.321}, "minus_measured": {"volume": -0.32, "a": 0.013, "b": -0.038, "c": -0.076}, "volume_above_measured_percent": -1.0, "magnetic_order": "antiferromagnetic, undecided"}, {"method": "r²SCAN+rVV10, at 300 K with vibrations", "program": "Our DFT code; the learned potential PET-OMat", "structure_from": "r²SCAN+rVV10", "calculation": "quasi-harmonic phonons", "magnetic_order_of_its_ground_state": "ferrimagnetic, undecided", "values": {"volume": 32.82}, "details": {"volume": "and 31.57 without them"}, "minus_measured": {"volume": -0.06}, "vCPU_hours": 508, "longest_run": "Our DFT code, r²SCAN+rVV10 single point (56 atoms, 48 k-points, spin-polarised): 22 min on 16 vCPUs (Intel Xeon)"}], "functionals with a Hubbard U": [{"method": "r²SCAN+U+rVV10", "program": "our DFT code", "values": {"volume": 31.61, "a": 9.674, "b": 7.489, "c": 12.217}, "minus_measured": {"volume": -1.27, "a": -0.086, "b": -0.12, "c": -0.18}, "volume_above_measured_percent": -3.9, "magnetic_order": "ferrimagnetic, undecided", "vCPU_hours": 6.1, "longest_run": "Our DFT code, r²SCAN+U+rVV10 search for the lowest filling of the orbitals (28 atoms, 4 k-points, spin-polarised, light settings): 14 min on 4 vCPUs (Intel Xeon)"}], "hybrid functionals": [{"method": "B3LYP", "program": "our DFT code", "values": {"volume": 36.72, "a": 10.143, "b": 7.921, "c": 12.797}, "minus_measured": {"volume": 3.84, "a": 0.383, "b": 0.312, "c": 0.4}, "volume_above_measured_percent": 11.7, "magnetic_order": "ferromagnetic, undecided", "vCPU_hours": 14, "longest_run": "Our DFT code, B3LYP single point (56 atoms, 2 k-points, spin-polarised): 11 min on 32 vCPUs (AMD EPYC)"}, {"method": "HSE06", "program": "our DFT code", "values": {"volume": 34.68, "a": 9.975, "b": 7.756, "c": 12.55}, "minus_measured": {"volume": 1.8, "a": 0.215, "b": 0.147, "c": 0.153}, "volume_above_measured_percent": 5.5, "magnetic_order": "ferromagnetic, undecided", "vCPU_hours": 15, "longest_run": "Our DFT code, HSE06 single point (56 atoms, 2 k-points, spin-polarised): 11 min on 32 vCPUs (AMD EPYC)"}, {"method": "HSE06+D3", "program": "our DFT code", "values": {"volume": 31.6, "a": 9.667, "b": 7.499, "c": 12.204}, "minus_measured": {"volume": -1.28, "a": -0.093, "b": -0.11, "c": -0.193}, "volume_above_measured_percent": -3.9, "magnetic_order": "ferrimagnetic, undecided", "vCPU_hours": 16, "longest_run": "Our DFT code, HSE06+D3 single point (28 atoms, 12 k-points, spin-polarised): 6.9 min on 32 vCPUs (AMD EPYC)"}, {"method": "HSEsol", "program": "our DFT code", "values": {"volume": 32.09, "a": 9.736, "b": 7.552, "c": 12.22}, "minus_measured": {"volume": -0.79, "a": -0.024, "b": -0.057, "c": -0.177}, "volume_above_measured_percent": -2.4, "magnetic_order": "ferromagnetic, undecided", "vCPU_hours": 50, "longest_run": "Our DFT code, HSEsol relaxation (56 atoms, 2 k-points, spin-polarised, 4 steps): 40 min on 32 vCPUs (AMD EPYC)"}, {"method": "PBE0", "program": "our DFT code", "values": {"volume": 34.58, "a": 9.965, "b": 7.748, "c": 12.54}, "minus_measured": {"volume": 1.7, "a": 0.205, "b": 0.139, "c": 0.143}, "volume_above_measured_percent": 5.2, "magnetic_order": "ferromagnetic, undecided", "vCPU_hours": 16, "longest_run": "Our DFT code, PBE0 single point (56 atoms, 2 k-points, spin-polarised): 16 min on 32 vCPUs (AMD EPYC)"}, {"method": "r²SCAN0", "program": "our DFT code", "values": {"volume": 33.13, "a": 9.812, "b": 7.605, "c": 12.43}, "minus_measured": {"volume": 0.25, "a": 0.052, "b": -0.004, "c": 0.033}, "volume_above_measured_percent": 0.7, "magnetic_order": "ferromagnetic, undecided", "vCPU_hours": 14, "longest_run": "Our DFT code, r²SCAN0 single point (56 atoms, 2 k-points, spin-polarised): 11 min on 32 vCPUs (AMD EPYC)"}, {"method": "r²SCANh", "program": "our DFT code", "values": {"volume": 33.12, "a": 9.832, "b": 7.632, "c": 12.358}, "minus_measured": {"volume": 0.24, "a": 0.072, "b": 0.023, "c": -0.039}, "volume_above_measured_percent": 0.7, "magnetic_order": "ferromagnetic, undecided", "vCPU_hours": 13, "longest_run": "Our DFT code, r²SCANh single point (56 atoms, 2 k-points, spin-polarised): 14 min on 32 vCPUs (Intel Xeon)"}]}, "without_a_value": [{"methods": ["OFR2 in VASP"], "why": "Our set-up doesn't run it."}, {"methods": ["AFQMC on the volume"], "why": "Our set-up doesn't run it: As it's set up here, AFQMC walks closed shells at one k-point, so it takes only an insulator without moments, and this crystal isn't one."}], "notes_on_the_results": {"notes_on_several_methods": [{"methods": ["r²SCAN+rVV10", "r²SCAN+rVV10, at 300 K with vibrations", "r²SCAN+U+rVV10", "HSE06+D3"], "note": "Its ground state is ferrimagnetic by opposed spins, unequal in size or number, on sites that are all alike in the starting structure."}]}}